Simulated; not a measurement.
{"formula": "CdTe", "space_group": "F-43m", "property": "thermal expansion", "units": {"linear thermal expansion": "10⁻⁶/K"}, "notes": ["The starting structure is a measured one from the Crystallography Open Database, with 2 atoms in the primitive cell.", "A method without structure_from relaxed the crystal itself. Its time sums all of its runs on this crystal, with any search of magnetic orders. A method with structure_from starts from that ground state, whose runs its time leaves out, and so does one with relaxed_again_from, which then relaxes the crystal by its own method. Runs on elements and free atoms, which many crystals share, are mostly left out too. Machines differ, so like runs' times can differ severalfold. K-points are counted before symmetry."], "notes_on_several_methods": [{"methods": "all", "note": "This first-order formula was chosen here over the full quasi-harmonic one because it matched measured expansions better, and this crystal may have been among those compared."}], "measured": [{"quantity": "linear thermal expansion", "value": 4.7, "conditions": "at 300 K", "source": "quoted by Adachi, Properties of Semiconductor Alloys, 2009"}], "calculated": {"learned potentials": [{"method": "PET-MAD, quasi-harmonic to first order, on a structure that the potential relaxed and DFT didn't, at 300 K", "program": "the learned potential PET-MAD", "relaxed_again_from": "r²SCAN+rVV10", "calculation": "quasi-harmonic phonons in a learned potential", "values": {"linear thermal expansion": 5.81}, "minus_measured": {"linear thermal expansion": 1.11}, "vCPU_hours": 0.048, "longest_run": "The learned potential PET-MAD, relaxation, and quasi-harmonic phonons in supercells (2-atom unit cell): 30 s on 4 vCPUs (AMD EPYC)"}, {"method": "PET-OMAD, quasi-harmonic to first order, on a structure that the potential relaxed and DFT didn't, at 300 K", "program": "the learned potential PET-OMAD", "relaxed_again_from": "r²SCAN+rVV10", "calculation": "quasi-harmonic phonons in a learned potential", "values": {"linear thermal expansion": 6.49}, "minus_measured": {"linear thermal expansion": 1.79}, "vCPU_hours": 0.032, "longest_run": "The learned potential PET-OMAD, relaxation, and quasi-harmonic phonons in supercells (2-atom unit cell): 20 s on 4 vCPUs (AMD EPYC)"}], "GGAs": [{"method": "PBEsol, quasi-harmonic to first order, at 300 K, on the crystal relaxed again in that", "program": "The DFT code; the learned potential PET-OMAD; the learned potential PET-MAD; the learned potential PET-OMat", "relaxed_again_from": "r²SCAN+rVV10", "calculation": "quasi-harmonic phonons", "notes": ["Learned potentials only chose its wavevectors and screened its stability."], "values": {"linear thermal expansion": 5.26}, "minus_measured": {"linear thermal expansion": 0.56}, "vCPU_hours": 6.1, "longest_run": "PBEsol single point (12 atoms, 150 k-points): 72 s on 16 vCPUs (Intel Xeon)"}], "meta-GGAs": [{"method": "r²SCAN+rVV10, quasi-harmonic to first order, at 300 K", "program": "The DFT code; the learned potential PET-OMAD; the learned potential PET-MAD; the learned potential PET-OMat", "structure_from": "r²SCAN+rVV10", "calculation": "quasi-harmonic phonons", "notes": ["Learned potentials only chose its wavevectors and screened its stability."], "values": {"linear thermal expansion": 4.36}, "minus_measured": {"linear thermal expansion": -0.34}, "vCPU_hours": 22, "longest_run": "r²SCAN+rVV10 single point (12 atoms, 4×4×4 k-mesh): 5.0 min on 16 vCPUs (Intel Xeon)"}]}, "without_a_value": [{"methods": ["quasi-harmonic phonons in a learned potential (potential: PET-OMat)"], "why": "It ran, and gave no value of this that we count. Its report says: The expansion isn't settled, since some modes change so steeply with strain that the approximation fails by 300 K, as it does near a soft mode or in a very anharmonic crystal."}]}